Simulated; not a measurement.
{"formula": "W", "space_group": "Im-3m", "property": "stiffness", "units": {"bulk modulus": "GPa", "isotropic shear modulus": "GPa", "elastic constant C₁₁": "GPa", "elastic constant C₁₂": "GPa", "elastic constant C₄₄": "GPa"}, "notes": ["Crystals usually soften as they warm, so a modulus that is measured at room temperature tends to lie below the true one at 0 K.", "The starting structure is a measured one from the Crystallography Open Database, with 1 atom in the primitive cell.", "A method without structure_from relaxed the crystal itself. Its time sums all of its runs on this crystal, with any search of magnetic orders. A method with structure_from starts from that ground state, whose runs its time leaves out, and so does one with relaxed_again_from, which then relaxes the crystal by its own method. Runs on elements and free atoms, which many crystals share, are mostly left out too. Machines differ, so like runs' times can differ severalfold. K-points are counted before symmetry."], "notes_on_several_methods": [{"methods": ["B3LYP", "PBE0", "r²SCAN0", "r²SCANh"], "note": "With unscreened exchange a metal's shear constants may be further off."}], "caution": "Some of these results are doubtful; see the notes after them.", "measured": [{"quantity": "bulk modulus", "value": 310.6, "conditions": "at 25 °C, by ultrasonic pulse superposition, on a single crystal", "source": "Katahara, thesis, 1977"}, {"quantity": "isotropic shear modulus", "value": 160.2, "conditions": "at room temperature, by ultrasonic interferometry, on a single crystal", "source": "Wang et al., Journal of Applied Physics, 2025"}, {"quantity": "isotropic Poisson's ratio", "value": 0.281, "conditions": "at room temperature, by ultrasonic interferometry, on a single crystal", "source": "Wang et al., Journal of Applied Physics, 2025"}, {"quantity": "elastic constant C₁₁", "value": 522.7, "conditions": "at 25 °C, by ultrasonic pulse superposition, on a single crystal", "source": "Katahara, thesis, 1977"}, {"quantity": "elastic constant C₁₂", "value": 204.6, "conditions": "at 25 °C, by ultrasonic pulse superposition, on a single crystal", "source": "Katahara, thesis, 1977"}, {"quantity": "elastic constant C₄₄", "value": 160.6, "conditions": "at 25 °C, by ultrasonic pulse superposition, on a single crystal", "source": "Katahara, thesis, 1977"}], "calculated": {"learned potentials": [{"method": "PET-MAD, Reuss's bound at 300 K, on a structure that the potential relaxed and DFT didn't", "program": "the learned potential PET-MAD", "relaxed_again_from": "r²SCAN", "calculation": "quasi-harmonic phonons in a learned potential", "values": {"bulk modulus": 232}, "details": {"bulk modulus": "and 235.4 at 0 K without vibrations"}, "minus_measured": {"bulk modulus": -79}, "vCPU_hours": 0.057, "longest_run": "The learned potential PET-MAD, relaxation, and quasi-harmonic phonons in supercells (1-atom unit cell): 34 s on 4 vCPUs (AMD EPYC)"}, {"method": "PET-OMAD, Reuss's bound at 300 K, on a structure that the potential relaxed and DFT didn't", "program": "the learned potential PET-OMAD", "relaxed_again_from": "r²SCAN", "calculation": "quasi-harmonic phonons in a learned potential", "values": {"bulk modulus": 291}, "details": {"bulk modulus": "and 296.1 at 0 K without vibrations"}, "minus_measured": {"bulk modulus": -20}, "vCPU_hours": 0.042, "longest_run": "The learned potential PET-OMAD, relaxation, and quasi-harmonic phonons in supercells (1-atom unit cell): 27 s on 4 vCPUs (AMD EPYC)"}, {"method": "PET-OMat, Reuss's bound at 300 K, on a structure that the potential relaxed and DFT didn't", "program": "the learned potential PET-OMat", "relaxed_again_from": "r²SCAN", "calculation": "quasi-harmonic phonons in a learned potential", "values": {"bulk modulus": 289}, "details": {"bulk modulus": "and 294.6 at 0 K without vibrations"}, "minus_measured": {"bulk modulus": -22}, "vCPU_hours": 0.043, "longest_run": "The learned potential PET-OMat, relaxation, and quasi-harmonic phonons in supercells (1-atom unit cell): 28 s on 4 vCPUs (AMD EPYC)"}], "the local density approximation": [{"method": "LDA", "program": "our DFT code", "structure_from": "LDA", "calculation": "small strains", "values": {"bulk modulus": 339, "isotropic shear modulus": 161, "isotropic Poisson's ratio": 0.295, "elastic constant C₁₁": 574, "elastic constant C₁₂": 221, "elastic constant C₄₄": 151}, "minus_measured": {"bulk modulus": 28, "isotropic shear modulus": 1, "isotropic Poisson's ratio": 0.014, "elastic constant C₁₁": 51, "elastic constant C₁₂": 16, "elastic constant C₄₄": -10}, "vCPU_hours": 0.019, "longest_run": "Our DFT code, LDA relaxation in a fixed cell for the elastic constants (1 atom, 30×30×30 k-mesh, 1 step): 11 s on 4 vCPUs (Intel Xeon)"}], "GGAs": [{"method": "AM05", "program": "VASP 6.6.1", "structure_from": "AM05", "calculation": "small strains", "values": {"bulk modulus": 330, "isotropic shear modulus": 161, "isotropic Poisson's ratio": 0.29, "elastic constant C₁₁": 560, "elastic constant C₁₂": 216, "elastic constant C₄₄": 154}, "minus_measured": {"bulk modulus": 19, "isotropic shear modulus": 1, "isotropic Poisson's ratio": 0.009, "elastic constant C₁₁": 37, "elastic constant C₁₂": 11, "elastic constant C₄₄": -7}}, {"method": "BLYP", "program": "our DFT code", "structure_from": "BLYP", "calculation": "small strains", "values": {"bulk modulus": 278, "isotropic shear modulus": 128, "isotropic Poisson's ratio": 0.299, "elastic constant C₁₁": 469, "elastic constant C₁₂": 182, "elastic constant C₄₄": 119}, "minus_measured": {"bulk modulus": -33, "isotropic shear modulus": -32, "isotropic Poisson's ratio": 0.018, "elastic constant C₁₁": -54, "elastic constant C₁₂": -23, "elastic constant C₄₄": -42}, "vCPU_hours": 0.02, "longest_run": "Our DFT code, BLYP relaxation in a fixed cell for the elastic constants (1 atom, 29×29×29 k-mesh, 1 step): 12 s on 4 vCPUs (Intel Xeon)"}, {"method": "PBE", "program": "our DFT code", "structure_from": "PBE", "calculation": "small strains", "values": {"bulk modulus": 306, "isotropic shear modulus": 150, "isotropic Poisson's ratio": 0.289, "elastic constant C₁₁": 520, "elastic constant C₁₂": 198, "elastic constant C₄₄": 143}, "minus_measured": {"bulk modulus": -5, "isotropic shear modulus": -10, "isotropic Poisson's ratio": 0.008, "elastic constant C₁₁": -3, "elastic constant C₁₂": -7, "elastic constant C₄₄": -18}, "vCPU_hours": 0.029, "longest_run": "Our DFT code, PBE relaxation in a fixed cell for the elastic constants (1 atom, 30×30×30 k-mesh, 1 step): 13 s on 4 vCPUs (Intel Xeon)"}, {"method": "PBEsol", "program": "our DFT code", "structure_from": "PBEsol", "calculation": "small strains", "values": {"bulk modulus": 326, "isotropic shear modulus": 159, "isotropic Poisson's ratio": 0.29, "elastic constant C₁₁": 554, "elastic constant C₁₂": 212, "elastic constant C₄₄": 151}, "minus_measured": {"bulk modulus": 15, "isotropic shear modulus": -1, "isotropic Poisson's ratio": 0.009, "elastic constant C₁₁": 31, "elastic constant C₁₂": 7, "elastic constant C₄₄": -10}, "vCPU_hours": 0.019, "longest_run": "Our DFT code, PBEsol relaxation in a fixed cell for the elastic constants (1 atom, 30×30×30 k-mesh, 1 step): 11 s on 4 vCPUs (Intel Xeon)"}, {"method": "PBEsol, Reuss's bound at 300 K, on the crystal relaxed again in that", "program": "Our DFT code; the learned potential PET-OMAD; the learned potential PET-MAD; the learned potential PET-OMat", "relaxed_again_from": "r²SCAN", "calculation": "quasi-harmonic phonons", "notes": ["Learned potentials only chose its wavevectors and screened its stability."], "values": {"bulk modulus": 319}, "details": {"bulk modulus": "and 323.4 at 0 K without vibrations"}, "minus_measured": {"bulk modulus": 8}, "vCPU_hours": 0.28, "longest_run": "Our DFT code, PBEsol single point (6 atoms, 336 k-points): 16 s on 4 vCPUs (Intel Xeon)"}, {"method": "revPBE", "program": "our DFT code", "structure_from": "revPBE", "calculation": "small strains", "values": {"bulk modulus": 298, "isotropic shear modulus": 148, "isotropic Poisson's ratio": 0.287, "elastic constant C₁₁": 510, "elastic constant C₁₂": 192, "elastic constant C₄₄": 142}, "minus_measured": {"bulk modulus": -13, "isotropic shear modulus": -12, "isotropic Poisson's ratio": 0.006, "elastic constant C₁₁": -13, "elastic constant C₁₂": -13, "elastic constant C₄₄": -19}, "vCPU_hours": 0.013, "longest_run": "Our DFT code, revPBE relaxation in a fixed cell for the elastic constants (1 atom, 29×29×29 k-mesh, 1 step): 6 s on 4 vCPUs (AMD EPYC)"}, {"method": "RPBE", "program": "our DFT code", "structure_from": "RPBE", "calculation": "small strains", "values": {"bulk modulus": 295, "isotropic shear modulus": 147, "isotropic Poisson's ratio": 0.286, "elastic constant C₁₁": 506, "elastic constant C₁₂": 190, "elastic constant C₄₄": 141}, "minus_measured": {"bulk modulus": -16, "isotropic shear modulus": -13, "isotropic Poisson's ratio": 0.005, "elastic constant C₁₁": -17, "elastic constant C₁₂": -15, "elastic constant C₄₄": -20}, "vCPU_hours": 0.012, "longest_run": "Our DFT code, RPBE relaxation in a fixed cell for the elastic constants (1 atom, 29×29×29 k-mesh, 1 step): 6 s on 4 vCPUs (AMD EPYC)"}], "GGAs with dispersion forces": [{"method": "BEEF-vdW", "program": "VASP 6.6.1", "structure_from": "BEEF-vdW", "calculation": "small strains", "values": {"bulk modulus": 305, "isotropic shear modulus": 153, "isotropic Poisson's ratio": 0.285, "elastic constant C₁₁": 518, "elastic constant C₁₂": 198, "elastic constant C₄₄": 149}, "minus_measured": {"bulk modulus": -6, "isotropic shear modulus": -7, "isotropic Poisson's ratio": 0.004, "elastic constant C₁₁": -5, "elastic constant C₁₂": -7, "elastic constant C₄₄": -12}}, {"method": "optB86b-vdW", "program": "VASP 6.6.1", "structure_from": "optB86b-vdW", "calculation": "small strains", "values": {"bulk modulus": 319, "isotropic shear modulus": 153, "isotropic Poisson's ratio": 0.293, "elastic constant C₁₁": 536, "elastic constant C₁₂": 210, "elastic constant C₄₄": 147}, "minus_measured": {"bulk modulus": 8, "isotropic shear modulus": -7, "isotropic Poisson's ratio": 0.012, "elastic constant C₁₁": 13, "elastic constant C₁₂": 5, "elastic constant C₄₄": -14}}, {"method": "optB88-vdW", "program": "VASP 6.6.1", "structure_from": "optB88-vdW", "calculation": "small strains", "values": {"bulk modulus": 307, "isotropic shear modulus": 144, "isotropic Poisson's ratio": 0.297, "elastic constant C₁₁": 514, "elastic constant C₁₂": 203, "elastic constant C₄₄": 137}, "minus_measured": {"bulk modulus": -4, "isotropic shear modulus": -16, "isotropic Poisson's ratio": 0.016, "elastic constant C₁₁": -9, "elastic constant C₁₂": -2, "elastic constant C₄₄": -24}}, {"method": "PBE+D3", "program": "our DFT code", "structure_from": "PBE+D3", "calculation": "small strains", "values": {"bulk modulus": 322, "isotropic shear modulus": 161, "isotropic Poisson's ratio": 0.285, "elastic constant C₁₁": 549, "elastic constant C₁₂": 208, "elastic constant C₄₄": 156}, "minus_measured": {"bulk modulus": 11, "isotropic shear modulus": 1, "isotropic Poisson's ratio": 0.004, "elastic constant C₁₁": 26, "elastic constant C₁₂": 3, "elastic constant C₄₄": -5}, "vCPU_hours": 0.022, "longest_run": "Our DFT code, PBE+D3 relaxation in a fixed cell for the elastic constants (1 atom, 30×30×30 k-mesh, 1 step): 14 s on 4 vCPUs (Intel Xeon)"}, {"method": "rev-vdW-DF2", "program": "VASP 6.6.1", "structure_from": "rev-vdW-DF2", "calculation": "small strains", "values": {"bulk modulus": 316, "isotropic shear modulus": 153, "isotropic Poisson's ratio": 0.291, "elastic constant C₁₁": 536, "elastic constant C₁₂": 207, "elastic constant C₄₄": 146}, "minus_measured": {"bulk modulus": 5, "isotropic shear modulus": -7, "isotropic Poisson's ratio": 0.01, "elastic constant C₁₁": 13, "elastic constant C₁₂": 2, "elastic constant C₄₄": -15}}, {"method": "revPBE+D3", "program": "our DFT code", "structure_from": "revPBE+D3", "calculation": "small strains", "values": {"bulk modulus": 328, "isotropic shear modulus": 168, "isotropic Poisson's ratio": 0.281, "elastic constant C₁₁": 561, "elastic constant C₁₂": 211, "elastic constant C₄₄": 164}, "minus_measured": {"bulk modulus": 17, "isotropic shear modulus": 8, "isotropic Poisson's ratio": 0.0, "elastic constant C₁₁": 38, "elastic constant C₁₂": 6, "elastic constant C₄₄": 3}, "vCPU_hours": 0.02, "longest_run": "Our DFT code, revPBE+D3 relaxation in a fixed cell for the elastic constants (1 atom, 30×30×30 k-mesh, 1 step): 12 s on 4 vCPUs (Intel Xeon)"}, {"method": "rVV10", "program": "VASP 6.6.1", "structure_from": "rVV10", "calculation": "small strains", "values": {"bulk modulus": 300, "isotropic shear modulus": 151, "isotropic Poisson's ratio": 0.284, "elastic constant C₁₁": 508, "elastic constant C₁₂": 196, "elastic constant C₄₄": 148}, "minus_measured": {"bulk modulus": -11, "isotropic shear modulus": -9, "isotropic Poisson's ratio": 0.003, "elastic constant C₁₁": -15, "elastic constant C₁₂": -9, "elastic constant C₄₄": -13}}, {"method": "vdW-DF-cx", "program": "VASP 6.6.1", "structure_from": "vdW-DF-cx", "calculation": "small strains", "values": {"bulk modulus": 326, "isotropic shear modulus": 157, "isotropic Poisson's ratio": 0.292, "elastic constant C₁₁": 549, "elastic constant C₁₂": 214, "elastic constant C₄₄": 151}, "minus_measured": {"bulk modulus": 15, "isotropic shear modulus": -3, "isotropic Poisson's ratio": 0.011, "elastic constant C₁₁": 26, "elastic constant C₁₂": 9, "elastic constant C₄₄": -10}}, {"method": "vdW-DF2", "program": "VASP 6.6.1", "structure_from": "vdW-DF2", "calculation": "small strains", "values": {"bulk modulus": 270, "isotropic shear modulus": 131, "isotropic Poisson's ratio": 0.292, "elastic constant C₁₁": 453, "elastic constant C₁₂": 178, "elastic constant C₄₄": 126}, "minus_measured": {"bulk modulus": -41, "isotropic shear modulus": -29, "isotropic Poisson's ratio": 0.011, "elastic constant C₁₁": -70, "elastic constant C₁₂": -27, "elastic constant C₄₄": -35}}, {"method": "vdW-DF3-opt2", "program": "VASP 6.6.1", "structure_from": "vdW-DF3-opt2", "calculation": "small strains", "values": {"bulk modulus": 318, "isotropic shear modulus": 154, "isotropic Poisson's ratio": 0.292, "elastic constant C₁₁": 538, "elastic constant C₁₂": 208, "elastic constant C₄₄": 147}, "minus_measured": {"bulk modulus": 7, "isotropic shear modulus": -6, "isotropic Poisson's ratio": 0.011, "elastic constant C₁₁": 15, "elastic constant C₁₂": 3, "elastic constant C₄₄": -14}}], "meta-GGAs": [{"method": "LAK", "program": "VASP 6.6.1", "structure_from": "LAK", "calculation": "small strains", "values": {"bulk modulus": 307, "isotropic shear modulus": 161, "isotropic Poisson's ratio": 0.277, "elastic constant C₁₁": 536, "elastic constant C₁₂": 192, "elastic constant C₄₄": 154}, "minus_measured": {"bulk modulus": -4, "isotropic shear modulus": 1, "isotropic Poisson's ratio": -0.004, "elastic constant C₁₁": 13, "elastic constant C₁₂": -13, "elastic constant C₄₄": -7}}, {"method": "MS2", "program": "VASP 6.6.1", "structure_from": "MS2", "calculation": "small strains", "values": {"bulk modulus": 333, "isotropic shear modulus": 162, "isotropic Poisson's ratio": 0.29, "elastic constant C₁₁": 566, "elastic constant C₁₂": 216, "elastic constant C₄₄": 155}, "minus_measured": {"bulk modulus": 22, "isotropic shear modulus": 2, "isotropic Poisson's ratio": 0.009, "elastic constant C₁₁": 43, "elastic constant C₁₂": 11, "elastic constant C₄₄": -6}}, {"method": "OFR2", "program": "VASP 6.6.1", "structure_from": "OFR2", "calculation": "small strains", "values": {"bulk modulus": 327, "isotropic shear modulus": 158, "isotropic Poisson's ratio": 0.292, "elastic constant C₁₁": 552, "elastic constant C₁₂": 214, "elastic constant C₄₄": 151}, "minus_measured": {"bulk modulus": 16, "isotropic shear modulus": -2, "isotropic Poisson's ratio": 0.011, "elastic constant C₁₁": 29, "elastic constant C₁₂": 9, "elastic constant C₄₄": -10}}, {"method": "revTPSS", "program": "VASP 6.6.1", "structure_from": "revTPSS", "calculation": "small strains", "values": {"bulk modulus": 334, "isotropic shear modulus": 167, "isotropic Poisson's ratio": 0.286, "elastic constant C₁₁": 567, "elastic constant C₁₂": 217, "elastic constant C₄₄": 161}, "minus_measured": {"bulk modulus": 23, "isotropic shear modulus": 7, "isotropic Poisson's ratio": 0.005, "elastic constant C₁₁": 44, "elastic constant C₁₂": 12, "elastic constant C₄₄": 0}}, {"method": "r²SCAN", "program": "our DFT code", "structure_from": "r²SCAN", "calculation": "small strains", "values": {"bulk modulus": 322, "isotropic shear modulus": 162, "isotropic Poisson's ratio": 0.284, "elastic constant C₁₁": 557, "elastic constant C₁₂": 204, "elastic constant C₄₄": 153}, "minus_measured": {"bulk modulus": 11, "isotropic shear modulus": 2, "isotropic Poisson's ratio": 0.003, "elastic constant C₁₁": 34, "elastic constant C₁₂": -1, "elastic constant C₄₄": -8}, "vCPU_hours": 0.058, "longest_run": "Our DFT code, r²SCAN relaxation in a fixed cell for the elastic constants (1 atom, 30×30×30 k-mesh, 1 step): 8 s on 16 vCPUs (AMD EPYC)"}, {"method": "r²SCAN", "program": "VASP 6.6.1", "structure_from": "r²SCAN", "calculation": "small strains", "values": {"bulk modulus": 325, "isotropic shear modulus": 163, "isotropic Poisson's ratio": 0.285, "elastic constant C₁₁": 561, "elastic constant C₁₂": 207, "elastic constant C₄₄": 155}, "minus_measured": {"bulk modulus": 14, "isotropic shear modulus": 3, "isotropic Poisson's ratio": 0.004, "elastic constant C₁₁": 38, "elastic constant C₁₂": 2, "elastic constant C₄₄": -6}}, {"method": "r²SCAN+D3", "program": "our DFT code", "structure_from": "r²SCAN+D3", "calculation": "small strains", "values": {"bulk modulus": 329, "isotropic shear modulus": 167, "isotropic Poisson's ratio": 0.283, "elastic constant C₁₁": 570, "elastic constant C₁₂": 208, "elastic constant C₄₄": 158}, "minus_measured": {"bulk modulus": 18, "isotropic shear modulus": 7, "isotropic Poisson's ratio": 0.002, "elastic constant C₁₁": 47, "elastic constant C₁₂": 3, "elastic constant C₄₄": -3}, "vCPU_hours": 0.071, "longest_run": "Our DFT code, r²SCAN+D3 relaxation in a fixed cell for the elastic constants (1 atom, 30×30×30 k-mesh, 1 step): 10 s on 16 vCPUs (Intel Xeon)"}, {"method": "r²SCAN+D4", "program": "our DFT code", "structure_from": "r²SCAN+D4", "calculation": "small strains", "values": {"bulk modulus": 326, "isotropic shear modulus": 165, "isotropic Poisson's ratio": 0.284, "elastic constant C₁₁": 565, "elastic constant C₁₂": 207, "elastic constant C₄₄": 156}, "minus_measured": {"bulk modulus": 15, "isotropic shear modulus": 5, "isotropic Poisson's ratio": 0.003, "elastic constant C₁₁": 42, "elastic constant C₁₂": 2, "elastic constant C₄₄": -5}, "vCPU_hours": 0.081, "longest_run": "Our DFT code, r²SCAN+D4 relaxation in a fixed cell for the elastic constants (1 atom, 30×30×30 k-mesh, 1 step): 11 s on 16 vCPUs (AMD EPYC)"}, {"method": "r²SCAN+rVV10", "program": "our DFT code", "structure_from": "r²SCAN+rVV10", "calculation": "small strains", "values": {"bulk modulus": 328, "isotropic shear modulus": 166, "isotropic Poisson's ratio": 0.283, "elastic constant C₁₁": 568, "elastic constant C₁₂": 208, "elastic constant C₄₄": 158}, "minus_measured": {"bulk modulus": 17, "isotropic shear modulus": 6, "isotropic Poisson's ratio": 0.002, "elastic constant C₁₁": 45, "elastic constant C₁₂": 3, "elastic constant C₄₄": -3}, "vCPU_hours": 0.11, "longest_run": "Our DFT code, r²SCAN+rVV10 relaxation in a fixed cell for the elastic constants (1 atom, 30×30×30 k-mesh, 1 step): 17 s on 16 vCPUs (AMD EPYC)"}, {"method": "r²SCAN, Reuss's bound at 300 K", "program": "Our DFT code; the learned potential PET-OMAD; the learned potential PET-MAD; the learned potential PET-OMat", "structure_from": "r²SCAN", "calculation": "quasi-harmonic phonons", "notes": ["Learned potentials only chose its wavevectors and screened its stability."], "values": {"bulk modulus": 315}, "details": {"bulk modulus": "and 319.8 at 0 K without vibrations"}, "minus_measured": {"bulk modulus": 4}, "vCPU_hours": 0.51, "longest_run": "Our DFT code, r²SCAN single point (6 atoms, 288 k-points): 32 s on 4 vCPUs (Intel Xeon)"}, {"method": "SCAN", "program": "VASP 6.6.1", "structure_from": "SCAN", "calculation": "small strains", "values": {"bulk modulus": 330, "isotropic shear modulus": 157, "isotropic Poisson's ratio": 0.294, "elastic constant C₁₁": 570, "elastic constant C₁₂": 210, "elastic constant C₄₄": 144}, "minus_measured": {"bulk modulus": 19, "isotropic shear modulus": -3, "isotropic Poisson's ratio": 0.013, "elastic constant C₁₁": 47, "elastic constant C₁₂": 5, "elastic constant C₄₄": -17}}], "hybrid functionals": [{"method": "B3LYP", "program": "our DFT code", "structure_from": "B3LYP", "calculation": "small strains in a hybrid", "notes": ["Our DFT code strained the relaxed crystal in B3LYP. Its stresses are corrected for a coarse k-mesh by runs of r²SCAN."], "caution": "Some of these results are doubtful; see the notes after them.", "values": {"bulk modulus": 309, "isotropic shear modulus": 157, "isotropic Poisson's ratio": 0.283, "elastic constant C₁₁": 537, "elastic constant C₁₂": 195, "elastic constant C₄₄": 149}, "minus_measured": {"bulk modulus": -2, "isotropic shear modulus": -3, "isotropic Poisson's ratio": 0.002, "elastic constant C₁₁": 14, "elastic constant C₁₂": -10, "elastic constant C₄₄": -12}, "vCPU_hours": 1.4, "longest_run": "Our DFT code, B3LYP single point for the elastic constants (1 atom, 16×16×16 k-mesh): 95 s on 16 vCPUs (AMD EPYC)", "notes_on_the_results": {"notes": ["With 4,096 k-points on the coarse mesh in place of 2,744, the bulk and shear moduli are 304 and 146 GPa, and single strains' stiffnesses move by up to 13%."]}}, {"method": "HSE06", "program": "our DFT code", "structure_from": "HSE06", "calculation": "small strains in HSE06", "notes": ["Our DFT code strained the relaxed crystal in HSE06. Its stresses are corrected for a coarse k-mesh by runs of r²SCAN."], "caution": "Some of these results are doubtful; see the notes after them.", "values": {"bulk modulus": 336, "isotropic shear modulus": 181, "isotropic Poisson's ratio": 0.272, "elastic constant C₁₁": 596, "elastic constant C₁₂": 206, "elastic constant C₄₄": 172}, "minus_measured": {"bulk modulus": 25, "isotropic shear modulus": 21, "isotropic Poisson's ratio": -0.009, "elastic constant C₁₁": 73, "elastic constant C₁₂": 1, "elastic constant C₄₄": 11}, "vCPU_hours": 0.94, "longest_run": "Our DFT code, HSE06 single point for the elastic constants (1 atom, 16×16×16 k-mesh): 56 s on 16 vCPUs (Intel Xeon)", "notes_on_the_results": {"notes": ["With 4,096 k-points on the coarse mesh in place of 2,744, the bulk and shear moduli are 334 and 173 GPa, and single strains' stiffnesses move by up to 7%."]}}, {"method": "HSE06+D3", "program": "our DFT code", "structure_from": "HSE06+D3", "calculation": "small strains in HSE06", "notes": ["Our DFT code strained the relaxed crystal in HSE06+D3. Its stresses are corrected for a coarse k-mesh by runs of r²SCAN+rVV10."], "caution": "Some of these results are doubtful; see the notes after them.", "values": {"bulk modulus": 357, "isotropic shear modulus": 194, "isotropic Poisson's ratio": 0.27, "elastic constant C₁₁": 638, "elastic constant C₁₂": 216, "elastic constant C₄₄": 183}, "minus_measured": {"bulk modulus": 46, "isotropic shear modulus": 34, "isotropic Poisson's ratio": -0.011, "elastic constant C₁₁": 115, "elastic constant C₁₂": 11, "elastic constant C₄₄": 22}, "vCPU_hours": 1.7, "longest_run": "Our DFT code, HSE06+D3 single point for the elastic constants (1 atom, 17×17×17 k-mesh): 1.8 min on 16 vCPUs (AMD EPYC)", "notes_on_the_results": {"notes": ["With 4,913 k-points on the coarse mesh in place of 3,375, the bulk and shear moduli are 358 and 192 GPa, and single strains' stiffnesses move by up to 2%."]}}, {"method": "HSEsol", "program": "our DFT code", "structure_from": "HSEsol", "calculation": "small strains in a hybrid", "notes": ["Our DFT code strained the relaxed crystal in HSEsol. Its stresses are corrected for a coarse k-mesh by runs of r²SCAN."], "caution": "Some of these results are doubtful; see the notes after them.", "values": {"bulk modulus": 350, "isotropic shear modulus": 186, "isotropic Poisson's ratio": 0.275, "elastic constant C₁₁": 619, "elastic constant C₁₂": 216, "elastic constant C₄₄": 176}, "minus_measured": {"bulk modulus": 39, "isotropic shear modulus": 26, "isotropic Poisson's ratio": -0.006, "elastic constant C₁₁": 96, "elastic constant C₁₂": 11, "elastic constant C₄₄": 15}, "vCPU_hours": 1.3, "longest_run": "Our DFT code, HSEsol single point for the elastic constants (1 atom, 16×16×16 k-mesh): 89 s on 16 vCPUs (AMD EPYC)", "notes_on_the_results": {"notes": ["With 4,096 k-points on the coarse mesh in place of 2,744, the bulk and shear moduli are 346 and 177 GPa, and single strains' stiffnesses move by up to 8%."]}}, {"method": "PBE0", "program": "our DFT code", "structure_from": "PBE0", "calculation": "small strains in a hybrid", "notes": ["Our DFT code strained the relaxed crystal in PBE0. Its stresses are corrected for a coarse k-mesh by runs of r²SCAN."], "caution": "Some of these results are doubtful; see the notes after them.", "values": {"bulk modulus": 337, "isotropic shear modulus": 187, "isotropic Poisson's ratio": 0.266, "elastic constant C₁₁": 597, "elastic constant C₁₂": 208, "elastic constant C₄₄": 182}, "minus_measured": {"bulk modulus": 26, "isotropic shear modulus": 27, "isotropic Poisson's ratio": -0.015, "elastic constant C₁₁": 74, "elastic constant C₁₂": 3, "elastic constant C₄₄": 21}, "vCPU_hours": 1.8, "longest_run": "Our DFT code, PBE0 single point for the elastic constants (1 atom, 16×16×16 k-mesh): 2.6 min on 16 vCPUs (Intel Xeon)", "notes_on_the_results": {"notes": ["With 4,096 k-points on the coarse mesh in place of 2,744, the bulk and shear moduli are 340 and 180 GPa, and single strains' stiffnesses move by up to 9%."]}}, {"method": "r²SCAN0", "program": "our DFT code", "structure_from": "r²SCAN0", "calculation": "small strains in a hybrid", "notes": ["Our DFT code strained the relaxed crystal in r²SCAN0. Its stresses are corrected for a coarse k-mesh by runs of r²SCAN."], "caution": "Some of these results are doubtful; see the notes after them.", "values": {"bulk modulus": 347, "isotropic shear modulus": 196, "isotropic Poisson's ratio": 0.263, "elastic constant C₁₁": 620, "elastic constant C₁₂": 210, "elastic constant C₄₄": 189}, "minus_measured": {"bulk modulus": 36, "isotropic shear modulus": 36, "isotropic Poisson's ratio": -0.018, "elastic constant C₁₁": 97, "elastic constant C₁₂": 5, "elastic constant C₄₄": 28}, "vCPU_hours": 1.8, "longest_run": "Our DFT code, r²SCAN0 relaxation in a fixed cell for the elastic constants (1 atom, 14×14×14 k-mesh, 1 step): 2.1 min on 16 vCPUs (AMD EPYC)", "notes_on_the_results": {"notes": ["With 4,096 k-points on the coarse mesh in place of 2,744, the bulk and shear moduli are 349 and 187 GPa, and single strains' stiffnesses move by up to 11%."]}}, {"method": "r²SCANh", "program": "our DFT code", "structure_from": "r²SCANh", "calculation": "small strains in a hybrid", "notes": ["Our DFT code strained the relaxed crystal in r²SCANh. Its stresses are corrected for a coarse k-mesh by runs of r²SCAN."], "caution": "Some of these results are doubtful; see the notes after them.", "values": {"bulk modulus": 334, "isotropic shear modulus": 178, "isotropic Poisson's ratio": 0.274, "elastic constant C₁₁": 588, "elastic constant C₁₂": 207, "elastic constant C₄₄": 170}, "minus_measured": {"bulk modulus": 23, "isotropic shear modulus": 18, "isotropic Poisson's ratio": -0.007, "elastic constant C₁₁": 65, "elastic constant C₁₂": 2, "elastic constant C₄₄": 9}, "vCPU_hours": 1.4, "longest_run": "Our DFT code, r²SCANh single point for the elastic constants (1 atom, 16×16×16 k-mesh): 81 s on 16 vCPUs (Intel Xeon)", "notes_on_the_results": {"notes": ["With 4,096 k-points on the coarse mesh in place of 2,744, the bulk and shear moduli are 330 and 169 GPa, and single strains' stiffnesses move by up to 9%."]}}], "the RPA": [{"method": "RPA", "program": "VASP 6.6.1; our DFT code", "structure_from": "r²SCAN", "calculation": "the RPA on the bulk modulus", "uncertainty_of_the_calculation": {"bulk modulus": 19}, "values": {"bulk modulus": 329}, "minus_measured": {"bulk modulus": 18}}]}, "without_a_value": [{"methods": ["AFQMC on the volume, on r²SCAN in our DFT code"], "why": "Our set-up doesn't run it: As it's set up here, AFQMC walks closed shells at one k-point, so it takes only an insulator without moments, and this crystal isn't one."}, {"methods": ["small strains, on PBE+U in our DFT code"], "why": "Our set-up doesn't run it: It has no ground state to start from. PBE+U's Hubbard U and elements' energies were fitted to oxides, and don't hold in an alloy."}], "notes_on_the_results": {"notes_on_several_methods": [{"methods": ["B3LYP", "HSE06", "HSE06+D3", "HSEsol", "PBE0", "r²SCAN0", "r²SCANh"], "note": "r²SCAN has next to no gap there, so that correction is rough."}]}}